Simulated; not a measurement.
{"formula": "K3Ta2AsSe11", "space_group": "Cc", "property": "cell", "units": {"volume": "Å³ per atom", "a": "Å", "b": "Å", "c": "Å", "β": "degrees"}, "notes": ["The measured volume is a single paper's, mostly at room temperature, and other papers' can differ from it by 1 or 2%.", "A calculated cell leaves out zero-point and thermal expansion, unless its method names them.", "The starting structure is a measured one from the Crystallography Open Database, with 34 atoms in the primitive cell.", "The measured cell has been carried to the calculated one's setting, which needn't be its paper's.", "A method without structure_from relaxed the crystal itself. Its time sums all of its runs on this crystal, with any search of magnetic orders. A method with structure_from starts from that ground state, whose runs its time leaves out, and so does one with relaxed_again_from, which then relaxes the crystal by its own method. Runs on elements and free atoms, which many crystals share, are mostly left out too. Machines differ, so like runs' times can differ severalfold. K-points are counted before symmetry."], "measured": [{"quantity": "volume", "value": 27.78, "conditions": "at an unlisted temperature", "source": "Do and Kanatzidis, Journal of Alloys and Compounds 381, 41, 2004; COD 1536479"}, {"quantity": "a", "value": 14.924, "conditions": "at an unlisted temperature", "source": "Do and Kanatzidis, Journal of Alloys and Compounds 381, 41, 2004; COD 1536479"}, {"quantity": "b", "value": 12.938, "conditions": "at an unlisted temperature", "source": "Do and Kanatzidis, Journal of Alloys and Compounds 381, 41, 2004; COD 1536479"}, {"quantity": "c", "value": 9.943, "conditions": "at an unlisted temperature", "source": "Do and Kanatzidis, Journal of Alloys and Compounds 381, 41, 2004; COD 1536479"}, {"quantity": "β", "value": 100.32, "conditions": "at an unlisted temperature", "source": "Do and Kanatzidis, Journal of Alloys and Compounds 381, 41, 2004; COD 1536479"}], "calculated": {"the local density approximation": [{"method": "LDA", "program": "our DFT code", "values": {"volume": 25.52, "a": 14.576, "b": 12.559, "c": 9.627, "β": 100.1}, "minus_measured": {"volume": -2.26, "a": -0.348, "b": -0.379, "c": -0.316, "β": -0.22}, "volume_above_measured_percent": -8.1, "vCPU_hours": 1.2, "longest_run": "Our DFT code, LDA relaxation (34 atoms, 12 k-points, 10 steps): 77 s on 16 vCPUs (Intel Xeon)"}], "GGAs": [{"method": "AM05", "program": "VASP 6.6.1", "values": {"volume": 28.9, "a": 14.977, "b": 13.389, "c": 9.901, "β": 98.23}, "minus_measured": {"volume": 1.12, "a": 0.053, "b": 0.451, "c": -0.042, "β": -2.09}, "volume_above_measured_percent": 4.0}, {"method": "BLYP", "program": "our DFT code", "caution": "Some of these results are doubtful; see the notes after them.", "values": {"volume": 33.74, "a": 15.817, "b": 14.028, "c": 10.466, "β": 98.94}, "minus_measured": {"volume": 5.96, "a": 0.893, "b": 1.09, "c": 0.523, "β": -1.38}, "volume_above_measured_percent": 21.5, "vCPU_hours": 1.8, "longest_run": "Our DFT code, BLYP single point with band energies (34 atoms, 12 k-points, bands at 36 k-points): 90 s on 16 vCPUs (Intel Xeon)", "notes_on_the_results": {"notes": ["Its relaxation moved far from the starting structure, so its bonding may differ from the real crystal's."]}}, {"method": "PBE", "program": "VASP 6.6.1", "values": {"volume": 30.1, "a": 15.221, "b": 13.521, "c": 10.063, "β": 98.8}, "minus_measured": {"volume": 2.32, "a": 0.297, "b": 0.583, "c": 0.12, "β": -1.52}, "volume_above_measured_percent": 8.4}, {"method": "PBE", "program": "our DFT code", "values": {"volume": 30.11, "a": 15.245, "b": 13.484, "c": 10.089, "β": 99.17}, "minus_measured": {"volume": 2.33, "a": 0.321, "b": 0.546, "c": 0.146, "β": -1.15}, "volume_above_measured_percent": 8.4, "vCPU_hours": 0.96, "longest_run": "Our DFT code, PBE single point with band energies (34 atoms, 12 k-points, bands at 60 k-points): 54 s on 16 vCPUs (AMD EPYC)"}, {"method": "PBEsol", "program": "our DFT code", "values": {"volume": 27.25, "a": 14.833, "b": 12.961, "c": 9.773, "β": 99.45}, "minus_measured": {"volume": -0.53, "a": -0.091, "b": 0.023, "c": -0.17, "β": -0.87}, "volume_above_measured_percent": -1.9, "vCPU_hours": 1.2, "longest_run": "Our DFT code, PBEsol single point with band energies (34 atoms, 12 k-points, bands at 54 k-points): 62 s on 16 vCPUs (Intel Xeon)"}, {"method": "PBEsol", "program": "VASP 6.6.1", "values": {"volume": 27.29, "a": 14.79, "b": 13.003, "c": 9.774, "β": 99.12}, "minus_measured": {"volume": -0.49, "a": -0.134, "b": 0.065, "c": -0.169, "β": -1.2}, "volume_above_measured_percent": -1.7}, {"method": "revPBE", "program": "our DFT code", "values": {"volume": 33.34, "a": 15.631, "b": 14.066, "c": 10.414, "β": 98.02}, "minus_measured": {"volume": 5.56, "a": 0.707, "b": 1.128, "c": 0.471, "β": -2.3}, "volume_above_measured_percent": 20.0, "vCPU_hours": 1.5, "longest_run": "Our DFT code, revPBE single point with band energies (34 atoms, 12 k-points, bands at 45 k-points): 96 s on 16 vCPUs (Intel Xeon)"}, {"method": "RPBE", "program": "our DFT code", "caution": "Some of these results are doubtful; see the notes after them.", "values": {"volume": 33.99, "a": 15.713, "b": 14.144, "c": 10.499, "β": 97.94}, "minus_measured": {"volume": 6.21, "a": 0.789, "b": 1.206, "c": 0.556, "β": -2.38}, "volume_above_measured_percent": 22.4, "vCPU_hours": 1.7, "longest_run": "Our DFT code, RPBE single point with band energies (34 atoms, 12 k-points, bands at 45 k-points): 66 s on 16 vCPUs (Intel Xeon)", "notes_on_the_results": {"notes": ["Its relaxation moved far from the starting structure, so its bonding may differ from the real crystal's."]}}], "GGAs with dispersion forces": [{"method": "BEEF-vdW", "program": "VASP 6.6.1", "values": {"volume": 30.34, "a": 15.278, "b": 13.433, "c": 10.199, "β": 99.7}, "minus_measured": {"volume": 2.56, "a": 0.354, "b": 0.495, "c": 0.256, "β": -0.62}, "volume_above_measured_percent": 9.2}, {"method": "optB86b-vdW", "program": "VASP 6.6.1", "values": {"volume": 27.48, "a": 14.869, "b": 12.897, "c": 9.895, "β": 99.97}, "minus_measured": {"volume": -0.3, "a": -0.055, "b": -0.041, "c": -0.048, "β": -0.35}, "volume_above_measured_percent": -1.1}, {"method": "optB88-vdW", "program": "VASP 6.6.1", "values": {"volume": 27.99, "a": 14.983, "b": 12.969, "c": 9.956, "β": 100.31}, "minus_measured": {"volume": 0.21, "a": 0.059, "b": 0.031, "c": 0.013, "β": -0.01}, "volume_above_measured_percent": 0.8}, {"method": "PBE+D3", "program": "our DFT code", "values": {"volume": 26.89, "a": 14.828, "b": 12.768, "c": 9.812, "β": 100.16}, "minus_measured": {"volume": -0.89, "a": -0.096, "b": -0.17, "c": -0.131, "β": -0.16}, "volume_above_measured_percent": -3.2, "vCPU_hours": 1.2, "longest_run": "Our DFT code, PBE+D3 single point with band energies (34 atoms, 12 k-points, bands at 73 k-points): 79 s on 16 vCPUs (Intel Xeon)"}, {"method": "rev-vdW-DF2", "program": "VASP 6.6.1", "values": {"volume": 27.55, "a": 14.892, "b": 12.915, "c": 9.889, "β": 99.99}, "minus_measured": {"volume": -0.23, "a": -0.032, "b": -0.023, "c": -0.054, "β": -0.33}, "volume_above_measured_percent": -0.8}, {"method": "revPBE+D3", "program": "our DFT code", "values": {"volume": 26.27, "a": 14.731, "b": 12.609, "c": 9.775, "β": 100.3}, "minus_measured": {"volume": -1.51, "a": -0.193, "b": -0.329, "c": -0.168, "β": -0.02}, "volume_above_measured_percent": -5.4, "vCPU_hours": 1.5, "longest_run": "Our DFT code, revPBE+D3 single point with band energies (34 atoms, 12 k-points, bands at 73 k-points): 2.0 min on 16 vCPUs (Intel Xeon)"}, {"method": "rVV10", "program": "VASP 6.6.1", "values": {"volume": 28.37, "a": 15.102, "b": 12.999, "c": 10.001, "β": 100.67}, "minus_measured": {"volume": 0.59, "a": 0.178, "b": 0.061, "c": 0.058, "β": 0.35}, "volume_above_measured_percent": 2.1}, {"method": "vdW-DF-cx", "program": "VASP 6.6.1", "values": {"volume": 27.22, "a": 14.818, "b": 12.874, "c": 9.844, "β": 99.73}, "minus_measured": {"volume": -0.56, "a": -0.106, "b": -0.064, "c": -0.099, "β": -0.59}, "volume_above_measured_percent": -2.0}, {"method": "vdW-DF2", "program": "VASP 6.6.1", "values": {"volume": 31.11, "a": 15.522, "b": 13.421, "c": 10.345, "β": 101.01}, "minus_measured": {"volume": 3.33, "a": 0.598, "b": 0.483, "c": 0.402, "β": 0.69}, "volume_above_measured_percent": 12.0}, {"method": "vdW-DF3-opt2", "program": "VASP 6.6.1", "values": {"volume": 27.19, "a": 14.833, "b": 12.841, "c": 9.857, "β": 100.07}, "minus_measured": {"volume": -0.59, "a": -0.091, "b": -0.097, "c": -0.086, "β": -0.25}, "volume_above_measured_percent": -2.1}], "meta-GGAs": [{"method": "MS2", "program": "VASP 6.6.1", "values": {"volume": 28.64, "a": 14.958, "b": 13.229, "c": 9.977, "β": 99.41}, "minus_measured": {"volume": 0.86, "a": 0.034, "b": 0.291, "c": 0.034, "β": -0.91}, "volume_above_measured_percent": 3.1}, {"method": "revTPSS", "program": "VASP 6.6.1", "values": {"volume": 28.7, "a": 14.988, "b": 13.23, "c": 9.966, "β": 99.11}, "minus_measured": {"volume": 0.92, "a": 0.064, "b": 0.292, "c": 0.023, "β": -1.21}, "volume_above_measured_percent": 3.3}, {"method": "r²SCAN", "program": "our DFT code", "values": {"volume": 28.92, "a": 15.069, "b": 13.179, "c": 10.06, "β": 100.19}, "minus_measured": {"volume": 1.14, "a": 0.145, "b": 0.241, "c": 0.117, "β": -0.13}, "volume_above_measured_percent": 4.1, "vCPU_hours": 1.7, "longest_run": "Our DFT code, r²SCAN single point with band energies (34 atoms, 12 k-points, bands at 52 k-points): 2.0 min on 16 vCPUs (Intel Xeon)"}, {"method": "r²SCAN", "program": "VASP 6.6.1", "values": {"volume": 28.88, "a": 15.054, "b": 13.191, "c": 10.043, "β": 100}, "minus_measured": {"volume": 1.1, "a": 0.13, "b": 0.253, "c": 0.1, "β": -0.32}, "volume_above_measured_percent": 4.0}, {"method": "r²SCAN", "program": "ABINIT 10.8.3", "values": {"volume": 28.95, "a": 15.061, "b": 13.208, "c": 10.045, "β": 99.93}, "minus_measured": {"volume": 1.17, "a": 0.137, "b": 0.27, "c": 0.102, "β": -0.39}, "volume_above_measured_percent": 4.2}, {"method": "r²SCAN+D3", "program": "our DFT code", "values": {"volume": 27.55, "a": 14.898, "b": 12.869, "c": 9.942, "β": 100.67}, "minus_measured": {"volume": -0.23, "a": -0.026, "b": -0.069, "c": -0.001, "β": 0.35}, "volume_above_measured_percent": -0.8, "vCPU_hours": 1.5, "longest_run": "Our DFT code, r²SCAN+D3 single point with band energies (34 atoms, 12 k-points, bands at 60 k-points): 74 s on 16 vCPUs (AMD EPYC)"}, {"method": "r²SCAN+D4", "program": "our DFT code", "values": {"volume": 28.06, "a": 14.966, "b": 12.985, "c": 9.985, "β": 100.49}, "minus_measured": {"volume": 0.28, "a": 0.042, "b": 0.047, "c": 0.042, "β": 0.17}, "volume_above_measured_percent": 1.0, "vCPU_hours": 1.6, "longest_run": "Our DFT code, r²SCAN+D4 single point with band energies (34 atoms, 12 k-points, bands at 45 k-points): 1.8 min on 16 vCPUs (Intel Xeon)"}, {"method": "r²SCAN+rVV10", "program": "our DFT code", "values": {"volume": 27.6, "a": 14.902, "b": 12.882, "c": 9.946, "β": 100.61}, "minus_measured": {"volume": -0.18, "a": -0.022, "b": -0.056, "c": 0.003, "β": 0.29}, "volume_above_measured_percent": -0.6, "vCPU_hours": 1.7, "longest_run": "Our DFT code, r²SCAN+rVV10 single point with band energies (34 atoms, 12 k-points, bands at 67 k-points): 2.4 min on 16 vCPUs (Intel Xeon)"}, {"method": "r²SCAN-L", "program": "VASP 6.6.1", "values": {"volume": 28.71, "a": 15.074, "b": 13.131, "c": 10.025, "β": 100.34}, "minus_measured": {"volume": 0.93, "a": 0.15, "b": 0.193, "c": 0.082, "β": 0.02}, "volume_above_measured_percent": 3.3}], "hybrid functionals": [{"method": "B3LYP", "program": "our DFT code", "caution": "Some of these results are doubtful; see the notes after them.", "values": {"volume": 32.4, "a": 15.553, "b": 13.841, "c": 10.37, "β": 99.27}, "minus_measured": {"volume": 4.62, "a": 0.629, "b": 0.903, "c": 0.427, "β": -1.05}, "volume_above_measured_percent": 16.6, "vCPU_hours": 5.0, "longest_run": "Our DFT code, B3LYP relaxation (34 atoms, 9 k-points, 10 steps): 3.6 min on 32 vCPUs (AMD EPYC)", "notes_on_the_results": {"notes": ["Its relaxation moved far from the starting structure, so its bonding may differ from the real crystal's."]}}, {"method": "HSE06", "program": "our DFT code", "values": {"volume": 29.69, "a": 15.122, "b": 13.422, "c": 10.08, "β": 99.34}, "minus_measured": {"volume": 1.91, "a": 0.198, "b": 0.484, "c": 0.137, "β": -0.98}, "volume_above_measured_percent": 6.9, "vCPU_hours": 4.3, "longest_run": "Our DFT code, HSE06 single point with band energies (34 atoms, 9 k-points, bands at 5 k-points): 2.5 min on 32 vCPUs (Intel Xeon)"}, {"method": "HSE06+D3", "program": "our DFT code", "values": {"volume": 25.88, "a": 14.626, "b": 12.567, "c": 9.745, "β": 100.7}, "minus_measured": {"volume": -1.9, "a": -0.298, "b": -0.371, "c": -0.198, "β": 0.38}, "volume_above_measured_percent": -6.8, "vCPU_hours": 8.5, "longest_run": "Our DFT code, HSE06+D3 relaxation (34 atoms, 9 k-points, 10 steps): 9.5 min on 32 vCPUs (Intel Xeon)"}, {"method": "HSEsol", "program": "our DFT code", "values": {"volume": 27.65, "a": 14.847, "b": 13.036, "c": 9.857, "β": 99.74}, "minus_measured": {"volume": -0.13, "a": -0.077, "b": 0.098, "c": -0.086, "β": -0.58}, "volume_above_measured_percent": -0.5, "vCPU_hours": 31, "longest_run": "Our DFT code, HSEsol relaxation (34 atoms, 9 k-points, 10 steps): 47 min on 32 vCPUs (AMD EPYC)"}, {"method": "PBE0", "program": "our DFT code", "values": {"volume": 29.63, "a": 15.116, "b": 13.404, "c": 10.083, "β": 99.44}, "minus_measured": {"volume": 1.85, "a": 0.192, "b": 0.466, "c": 0.14, "β": -0.88}, "volume_above_measured_percent": 6.7, "vCPU_hours": 5.8, "longest_run": "Our DFT code, PBE0 relaxation (34 atoms, 9 k-points, 10 steps): 5.6 min on 32 vCPUs (AMD EPYC)"}, {"method": "r²SCAN0", "program": "our DFT code", "values": {"volume": 28.84, "a": 15.01, "b": 13.192, "c": 10.06, "β": 100.08}, "minus_measured": {"volume": 1.06, "a": 0.086, "b": 0.254, "c": 0.117, "β": -0.24}, "volume_above_measured_percent": 3.8, "vCPU_hours": 4.3, "longest_run": "Our DFT code, r²SCAN0 relaxation (34 atoms, 9 k-points, 8 steps): 2.5 min on 32 vCPUs (AMD EPYC)"}, {"method": "r²SCANh", "program": "our DFT code", "values": {"volume": 28.89, "a": 15.043, "b": 13.19, "c": 10.055, "β": 100.08}, "minus_measured": {"volume": 1.11, "a": 0.119, "b": 0.252, "c": 0.112, "β": -0.24}, "volume_above_measured_percent": 4.0, "vCPU_hours": 3.9, "longest_run": "Our DFT code, r²SCANh single point with band energies (34 atoms, 8 k-points, bands at 4 k-points): 2.0 min on 32 vCPUs (AMD EPYC)"}]}, "without_a_value": [{"methods": ["HSE06 in VASP", "LAK in VASP", "SCAN in VASP"], "why": "It gave no result. The electrons did not reach self-consistency."}, {"methods": ["OFR2 in VASP"], "why": "Our set-up doesn't run it."}]}